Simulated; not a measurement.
{"formula": "BaRuO3", "space_group": "R-3m", "property": "magnetic order and moments", "units": {}, "notes": ["The starting structure is a calculated one from the Materials Project, with 15 atoms in the primitive cell.", "Each ground state has the lowest of a few collinear magnetic orders, which needn't be the real crystal's.", "A method without structure_from relaxed the crystal itself. Its time sums all of its runs on this crystal, with any search of magnetic orders. A method with structure_from starts from that ground state, whose runs its time leaves out, and so does one with relaxed_again_from, which then relaxes the crystal by its own method. Runs on elements and free atoms, which many crystals share, are mostly left out too. Machines differ, so like runs' times can differ severalfold. K-points are counted before symmetry."], "notes_on_several_methods": [{"methods": ["BLYP, among collinear orders", "PBE, among collinear orders", "revPBE, among collinear orders", "RPBE, among collinear orders", "BEEF-vdW, among collinear orders", "optB86b-vdW, among collinear orders", "optB88-vdW, among collinear orders", "PBE+D3, among collinear orders", "rev-vdW-DF2, among collinear orders", "revPBE+D3, among collinear orders", "rVV10, among collinear orders", "vdW-DF2, among collinear orders", "vdW-DF3-opt2, among collinear orders", "MS2, among collinear orders", "revTPSS, among collinear orders", "r²SCAN+D3, among collinear orders", "r²SCAN+D4, among collinear orders", "r²SCAN+rVV10, among collinear orders", "r²SCAN, among collinear orders", "SCAN, among collinear orders"], "note": "The ground state's runs didn't search the filling of the open d or f shell, so a state of lower energy, perhaps with a gap, may have been missed."}], "measured": [{"quantity": "magnetic order", "value": "none", "conditions": "from the magnetic susceptibility", "source": "quoted by Ying et al., arXiv:1110.3829, 2011"}], "calculated": {"the local density approximation": [{"method": "LDA, among collinear orders", "program": "our DFT code", "values": {"magnetic order": "none"}, "vCPU_hours": 0.38, "longest_run": "Our DFT code, LDA single point (15 atoms, 108 k-points, spin-polarised, light settings): 14 s on 4 vCPUs (AMD EPYC)"}], "GGAs": [{"method": "AM05, among collinear orders", "program": "VASP 6.6.1", "values": {"magnetic order": "none"}}, {"method": "BLYP, among collinear orders", "program": "our DFT code", "qualified_as": {"magnetic order": "its energy against the other sort of order wasn't established"}, "values": {"magnetic order": "ferrimagnetic"}, "vCPU_hours": 1.8, "longest_run": "Our DFT code, BLYP single point (30 atoms, 64 k-points, spin-polarised, light settings): 1.7 min on 16 vCPUs (AMD EPYC)"}, {"method": "PBE, among collinear orders", "program": "our DFT code", "qualified_as": {"magnetic order": "its energy against the other sort of order wasn't established"}, "values": {"magnetic order": "ferrimagnetic"}, "vCPU_hours": 1.3, "longest_run": "Our DFT code, PBE single point with band energies (15 atoms, 500 k-points, bands at 151 k-points, spin-polarised): 45 s on 16 vCPUs (AMD EPYC)"}, {"method": "PBEsol, among collinear orders", "program": "our DFT code", "values": {"magnetic order": "none"}, "vCPU_hours": 1.2, "longest_run": "Our DFT code, PBEsol single point (15 atoms, 500 k-points, spin-polarised): 72 s on 16 vCPUs (AMD EPYC)"}, {"method": "revPBE, among collinear orders", "program": "our DFT code", "qualified_as": {"magnetic order": "its energy against the other sort of order wasn't established"}, "values": {"magnetic order": "ferrimagnetic"}, "vCPU_hours": 3.3, "longest_run": "Our DFT code, revPBE single point (30 atoms, 392 k-points, spin-polarised): 3.7 min on 16 vCPUs (Intel Xeon)"}, {"method": "RPBE, among collinear orders", "program": "our DFT code", "qualified_as": {"magnetic order": "its energy against the other sort of order wasn't established"}, "values": {"magnetic order": "ferrimagnetic"}, "vCPU_hours": 1.5, "longest_run": "Our DFT code, RPBE single point with band energies (15 atoms, 500 k-points, bands at 153 k-points, spin-polarised): 51 s on 16 vCPUs (AMD EPYC)"}], "GGAs with dispersion forces": [{"method": "BEEF-vdW, among collinear orders", "program": "VASP 6.6.1", "qualified_as": {"magnetic order": "its energy against the other sort of order wasn't established"}, "values": {"magnetic order": "antiferromagnetic"}}, {"method": "optB86b-vdW, among collinear orders", "program": "VASP 6.6.1", "qualified_as": {"magnetic order": "undecided"}, "values": {"magnetic order": "antiferromagnetic"}}, {"method": "optB88-vdW, among collinear orders", "program": "VASP 6.6.1", "values": {"magnetic order": "antiferromagnetic"}}, {"method": "PBE+D3, among collinear orders", "program": "our DFT code", "qualified_as": {"magnetic order": "its energy against the other sort of order wasn't established"}, "values": {"magnetic order": "ferrimagnetic"}, "vCPU_hours": 1.0, "longest_run": "Our DFT code, PBE+D3 single point (15 atoms, 108 k-points, spin-polarised, light settings): 42 s on 4 vCPUs (Intel Xeon)"}, {"method": "rev-vdW-DF2, among collinear orders", "program": "VASP 6.6.1", "qualified_as": {"magnetic order": "undecided"}, "values": {"magnetic order": "antiferromagnetic"}}, {"method": "revPBE+D3, among collinear orders", "program": "our DFT code", "qualified_as": {"magnetic order": "its energy against the other sort of order wasn't established"}, "values": {"magnetic order": "ferrimagnetic"}, "vCPU_hours": 1.3, "longest_run": "Our DFT code, revPBE+D3 single point with band energies (15 atoms, 500 k-points, bands at 523 k-points, spin-polarised): 79 s on 16 vCPUs (Intel Xeon)"}, {"method": "rVV10, among collinear orders", "program": "VASP 6.6.1", "values": {"magnetic order": "antiferromagnetic"}}, {"method": "vdW-DF-cx, among collinear orders", "program": "VASP 6.6.1", "values": {"magnetic order": "none"}}, {"method": "vdW-DF2, among collinear orders", "program": "VASP 6.6.1", "qualified_as": {"magnetic order": "its energy against the other sort of order wasn't established"}, "values": {"magnetic order": "antiferromagnetic"}}, {"method": "vdW-DF3-opt2, among collinear orders", "program": "VASP 6.6.1", "qualified_as": {"magnetic order": "undecided"}, "values": {"magnetic order": "antiferromagnetic"}}], "meta-GGAs": [{"method": "LAK, among collinear orders", "program": "VASP 6.6.1", "qualified_as": {"magnetic order": "undecided"}, "values": {"magnetic order": "antiferromagnetic"}}, {"method": "MS2, among collinear orders", "program": "VASP 6.6.1", "qualified_as": {"magnetic order": "its energy against the other sort of order wasn't established"}, "notes": ["In our tests on magnetic metals, MS2's runs in VASP on one structure settled in states up to 0.17 eV per atom apart."], "values": {"magnetic order": "ferrimagnetic"}}, {"method": "revTPSS, among collinear orders", "program": "VASP 6.6.1", "qualified_as": {"magnetic order": "its energy against the other sort of order wasn't established"}, "values": {"magnetic order": "ferrimagnetic"}}, {"method": "r²SCAN+D3, among collinear orders", "program": "our DFT code", "qualified_as": {"magnetic order": "undecided"}, "values": {"magnetic order": "ferrimagnetic"}, "vCPU_hours": 2.9, "longest_run": "Our DFT code, r²SCAN+D3 relaxation (15 atoms, 486 k-points, spin-polarised, 2 steps): 86 s on 16 vCPUs (AMD EPYC)"}, {"method": "r²SCAN+D4, among collinear orders", "program": "our DFT code", "qualified_as": {"magnetic order": "undecided"}, "values": {"magnetic order": "ferrimagnetic"}, "vCPU_hours": 2.7, "longest_run": "Our DFT code, r²SCAN+D4 single point with band energies (15 atoms, 486 k-points, bands at 42 k-points, spin-polarised): 89 s on 16 vCPUs (AMD EPYC)"}, {"method": "r²SCAN+rVV10, among collinear orders", "program": "our DFT code", "qualified_as": {"magnetic order": "undecided"}, "values": {"magnetic order": "ferrimagnetic"}, "vCPU_hours": 4.5, "longest_run": "Our DFT code, r²SCAN+rVV10 relaxation (30 atoms, 108 k-points, spin-polarised, 9 steps): 5.9 min on 16 vCPUs (AMD EPYC)"}, {"method": "r²SCAN, among collinear orders", "program": "our DFT code", "qualified_as": {"magnetic order": "undecided"}, "values": {"magnetic order": "ferrimagnetic"}, "vCPU_hours": 1.8, "H100_GPU_hours": 0.0054, "longest_run": "Our DFT code, r²SCAN relaxation (15 atoms, 96 k-points, spin-polarised, 15 steps): 2.5 min on 4 vCPUs (AMD EPYC 9R45)"}, {"method": "SCAN, among collinear orders", "program": "VASP 6.6.1", "qualified_as": {"magnetic order": "undecided"}, "values": {"magnetic order": "ferrimagnetic"}}], "hybrid functionals": [{"method": "B3LYP, among a few collinear orders from r²SCAN's search", "program": "our DFT code", "qualified_as": {"magnetic order": "undecided"}, "values": {"magnetic order": "ferrimagnetic"}, "vCPU_hours": 287, "H100_GPU_hours": 0.0054, "longest_run": "Our DFT code, B3LYP single point, unfinished (15 atoms, 108 k-points, spin-polarised): 5.0 h on 16 vCPUs (AMD EPYC)"}, {"method": "HSE06+D3, among a few collinear orders from r²SCAN's search", "program": "our DFT code", "qualified_as": {"magnetic order": "its energy against the other sort of order wasn't established"}, "values": {"magnetic order": "antiferromagnetic"}, "vCPU_hours": 141, "longest_run": "Our DFT code, HSE06+D3 single point, unfinished (15 atoms, 108 k-points, spin-polarised): 5.0 h on 16 vCPUs (AMD EPYC)"}, {"method": "HSE06, among a few collinear orders from r²SCAN's search", "program": "our DFT code", "qualified_as": {"magnetic order": "undecided"}, "values": {"magnetic order": "ferrimagnetic"}, "vCPU_hours": 173, "H100_GPU_hours": 0.0054, "longest_run": "Our DFT code, HSE06 relaxation, unfinished (15 atoms, 108 k-points, spin-polarised): 5.0 h on 16 vCPUs (Intel Xeon)"}, {"method": "HSEsol, among a few collinear orders from r²SCAN's search", "program": "our DFT code", "qualified_as": {"magnetic order": "undecided"}, "values": {"magnetic order": "antiferromagnetic"}, "vCPU_hours": 171, "H100_GPU_hours": 0.0054, "longest_run": "Our DFT code, HSEsol relaxation, unfinished (15 atoms, 108 k-points, spin-polarised): 5.0 h on 16 vCPUs (AMD EPYC)"}, {"method": "PBE0, among a few collinear orders from r²SCAN's search", "program": "our DFT code", "qualified_as": {"magnetic order": "undecided"}, "values": {"magnetic order": "ferrimagnetic"}, "vCPU_hours": 228, "H100_GPU_hours": 0.0054, "longest_run": "Our DFT code, PBE0 relaxation, unfinished (15 atoms, 108 k-points, spin-polarised): 5.0 h on 16 vCPUs (AMD EPYC)"}, {"method": "r²SCAN0, among a few collinear orders from r²SCAN's search", "program": "our DFT code", "qualified_as": {"magnetic order": "undecided"}, "values": {"magnetic order": "ferrimagnetic"}, "vCPU_hours": 215, "H100_GPU_hours": 0.0054, "longest_run": "Our DFT code, r²SCAN0 single point, unfinished (15 atoms, 108 k-points, spin-polarised): 5.0 h on 16 vCPUs (AMD EPYC)"}, {"method": "r²SCANh, among a few collinear orders from r²SCAN's search", "program": "our DFT code", "qualified_as": {"magnetic order": "its energy against the other sort of order wasn't established"}, "values": {"magnetic order": "antiferromagnetic"}, "vCPU_hours": 57, "H100_GPU_hours": 0.0054, "longest_run": "Our DFT code, r²SCANh relaxation (15 atoms, 108 k-points, spin-polarised, 5 steps): 28 min on 16 vCPUs (Intel Xeon)"}]}, "without_a_value": [{"methods": ["r²SCAN-L in VASP"], "why": "Our set-up doesn't run it."}, {"methods": ["OFR2 in VASP"], "why": "Our set-up doesn't run it."}], "notes_on_the_results": {"notes_on_several_methods": [{"methods": ["B3LYP, among a few collinear orders from r²SCAN's search", "HSE06, among a few collinear orders from r²SCAN's search", "PBE0, among a few collinear orders from r²SCAN's search", "r²SCAN0, among a few collinear orders from r²SCAN's search"], "note": "Its relaxed structure has space group Cm."}]}}